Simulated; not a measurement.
{"formula": "Li3N", "space_group": "P6/mmm", "property": "formation and cohesive energy", "units": {"formation energy": "eV per atom", "cohesive energy": "eV per atom"}, "notes": ["A measured enthalpy of formation is usually for about 298 K, and from the elements in their standard states. It includes zero-point motion and the heat that the compound and its elements take up from 0 K, which a calculated formation energy leaves out.", "The measured volume is a single paper's, mostly at room temperature, and other papers' can differ from it by 1 or 2%.", "The starting structure is a measured one from the Crystallography Open Database, with 4 atoms in the primitive cell.", "A method without structure_from relaxed the crystal itself. Its time sums all of its runs on this crystal, with any search of magnetic orders. A method with structure_from starts from that ground state, whose runs its time leaves out, and so does one with relaxed_again_from, which then relaxes the crystal by its own method. Runs on elements and free atoms, which many crystals share, are mostly left out too. Machines differ, so like runs' times can differ severalfold. K-points are counted before symmetry."], "measured": [{"quantity": "enthalpy of formation", "value": -0.43, "conditions": "by oxide melt drop solution calorimetry, taken here to be of the form with space group P6/mmm", "source": "McHale et al., Chemistry of Materials, 1997"}, {"quantity": "cohesive energy", "value": 2.89, "conditions": "as an enthalpy, which we made from the first enthalpy of formation above and the elements' measured enthalpies of atomisation at 298 K", "source": "for the elements, Cox et al., CODATA Key Values for Thermodynamics, 1989", "remark": "Vibrations, and the free atoms' spin–orbit coupling, usually put such a value below the cohesive energy that is calculated without them, most of all with light or with heavy elements."}], "calculated": {"learned potentials": [{"method": "MACE-MPA-0 (a learned potential that was trained on PBE), at its own relaxed structure and not DFT's", "program": "UPET 0.3.1; MACE 0.3.16; ASE 3.30", "values": {"formation energy": -0.37}, "minus_measured": {"formation energy": 0.06}, "vCPU_hours": 0.18, "longest_run": "The learned potentials MACE-MPA-0, PET-MAD, PET-OMat and PET-OMATPES, relaxation in each (8 atoms): 36 s on 4 vCPUs (Intel Xeon)", "time_is_shared_with": ["PET-MAD", "PET-OMATPES", "PET-OMat"]}, {"method": "PET-MAD (a learned potential that was trained on r²SCAN), at its own relaxed structure and not DFT's", "program": "UPET 0.3.1; MACE 0.3.16; ASE 3.30", "values": {"formation energy": -0.449}, "minus_measured": {"formation energy": -0.019}, "vCPU_hours": 0.18, "longest_run": "The learned potentials MACE-MPA-0, PET-MAD, PET-OMat and PET-OMATPES, relaxation in each (8 atoms): 36 s on 4 vCPUs (Intel Xeon)", "time_is_shared_with": ["PET-OMATPES", "PET-OMat", "MACE-MPA-0"]}, {"method": "PET-OMat (a learned potential that was trained on PBE), at its own relaxed structure and not DFT's", "program": "UPET 0.3.1; MACE 0.3.16; ASE 3.30", "values": {"formation energy": -0.398}, "minus_measured": {"formation energy": 0.032}, "vCPU_hours": 0.18, "longest_run": "The learned potentials MACE-MPA-0, PET-MAD, PET-OMat and PET-OMATPES, relaxation in each (8 atoms): 36 s on 4 vCPUs (Intel Xeon)", "time_is_shared_with": ["PET-MAD", "PET-OMATPES", "MACE-MPA-0"]}, {"method": "PET-OMATPES (a learned potential that was trained on r²SCAN), at its own relaxed structure and not DFT's", "program": "UPET 0.3.1; MACE 0.3.16; ASE 3.30", "values": {"formation energy": -0.468}, "minus_measured": {"formation energy": -0.038}, "vCPU_hours": 0.18, "longest_run": "The learned potentials MACE-MPA-0, PET-MAD, PET-OMat and PET-OMATPES, relaxation in each (8 atoms): 36 s on 4 vCPUs (Intel Xeon)", "time_is_shared_with": ["PET-MAD", "PET-OMat", "MACE-MPA-0"]}], "the local density approximation": [{"method": "LDA", "program": "our DFT code", "notes": ["Its PAW files were made for PBE, and in tests two programs' LDA formation energies typically differed by 0.01 eV per atom, and by 0.02 in oxides."], "values": {"formation energy": -0.562}, "minus_measured": {"formation energy": -0.132}, "volume_above_measured_percent": -9.4, "vCPU_hours": 0.012, "longest_run": "Our DFT code, LDA relaxation (4 atoms, 294 k-points, 4 steps): 3 s on 4 vCPUs (AMD EPYC)"}], "GGAs": [{"method": "AM05", "program": "VASP 6.6.1", "notes": ["H₂ and N₂ may have been run in smaller boxes in this functional, which moves their energies by about 4 and 3 meV per atom."], "values": {"formation energy": -0.327}, "minus_measured": {"formation energy": 0.103}, "volume_above_measured_percent": -3.6}, {"method": "BLYP", "program": "our DFT code", "values": {"formation energy": -0.533}, "minus_measured": {"formation energy": -0.103}, "volume_above_measured_percent": -2.1, "vCPU_hours": 0.013, "longest_run": "Our DFT code, BLYP single point (4 atoms, 294 k-points, spin-polarised): 4 s on 4 vCPUs (AMD EPYC)"}, {"method": "PBE", "program": "VASP 6.6.1", "values": {"formation energy": -0.38}, "minus_measured": {"formation energy": 0.05}, "volume_above_measured_percent": -2.5}, {"method": "PBE", "program": "our DFT code", "values": {"formation energy": -0.378}, "minus_measured": {"formation energy": 0.052}, "volume_above_measured_percent": -2.7, "vCPU_hours": 0.0089, "longest_run": "Our DFT code, PBE single point with band energies (4 atoms, 294 k-points, bands at 128 k-points): 3 s on 4 vCPUs (Intel Xeon)"}, {"method": "PBEsol", "program": "our DFT code", "values": {"formation energy": -0.406}, "minus_measured": {"formation energy": 0.024}, "volume_above_measured_percent": -4.6, "vCPU_hours": 0.012, "longest_run": "Our DFT code, PBEsol relaxation (4 atoms, 294 k-points, 4 steps): 4 s on 4 vCPUs (AMD EPYC)"}, {"method": "PBEsol", "program": "VASP 6.6.1", "values": {"formation energy": -0.411}, "minus_measured": {"formation energy": 0.019}, "volume_above_measured_percent": -4.5}, {"method": "revPBE", "program": "our DFT code", "values": {"formation energy": -0.29}, "minus_measured": {"formation energy": 0.14}, "volume_above_measured_percent": 0.7, "vCPU_hours": 0.01, "longest_run": "Our DFT code, revPBE single point (4 atoms, 294 k-points, spin-polarised): 2 s on 4 vCPUs (AMD EPYC)"}, {"method": "RPBE", "program": "our DFT code", "values": {"formation energy": -0.283}, "minus_measured": {"formation energy": 0.147}, "volume_above_measured_percent": 1.2, "vCPU_hours": 0.014, "longest_run": "Our DFT code, RPBE relaxation (4 atoms, 294 k-points, 5 steps): 3 s on 4 vCPUs (AMD EPYC)"}], "GGAs with dispersion forces": [{"method": "BEEF-vdW", "program": "VASP 6.6.1", "values": {"formation energy": -0.391}, "minus_measured": {"formation energy": 0.039}, "volume_above_measured_percent": -1.4}, {"method": "optB86b-vdW", "program": "VASP 6.6.1", "values": {"formation energy": -0.46}, "minus_measured": {"formation energy": -0.03}, "volume_above_measured_percent": -3.3}, {"method": "optB88-vdW", "program": "VASP 6.6.1", "values": {"formation energy": -0.536}, "minus_measured": {"formation energy": -0.106}, "volume_above_measured_percent": -3.8}, {"method": "PBE+D3", "program": "our DFT code", "values": {"formation energy": -0.487}, "minus_measured": {"formation energy": -0.057}, "volume_above_measured_percent": -9.1, "vCPU_hours": 0.016, "longest_run": "Our DFT code, PBE+D3 single point (4 atoms, 294 k-points, spin-polarised): 4 s on 4 vCPUs (Intel Xeon)"}, {"method": "rev-vdW-DF2", "program": "VASP 6.6.1", "values": {"formation energy": -0.468}, "minus_measured": {"formation energy": -0.038}, "volume_above_measured_percent": -3.4}, {"method": "revPBE+D3", "program": "our DFT code", "values": {"formation energy": -0.5}, "minus_measured": {"formation energy": -0.07}, "volume_above_measured_percent": -12.1, "vCPU_hours": 0.014, "longest_run": "Our DFT code, revPBE+D3 relaxation (4 atoms, 294 k-points, 5 steps): 4 s on 4 vCPUs (AMD EPYC)"}, {"method": "rVV10", "program": "VASP 6.6.1", "values": {"formation energy": -0.491}, "minus_measured": {"formation energy": -0.061}, "volume_above_measured_percent": -3.0}, {"method": "vdW-DF-cx", "program": "VASP 6.6.1", "values": {"formation energy": -0.399}, "minus_measured": {"formation energy": 0.031}, "volume_above_measured_percent": -1.7}, {"method": "vdW-DF2", "program": "VASP 6.6.1", "values": {"formation energy": -0.61}, "minus_measured": {"formation energy": -0.18}, "volume_above_measured_percent": -1.7}, {"method": "vdW-DF3-opt2", "program": "VASP 6.6.1", "values": {"formation energy": -0.487}, "minus_measured": {"formation energy": -0.057}, "volume_above_measured_percent": -4.3}, {"method": "BEEF-vdW, with its ensemble's spread", "program": "VASP 6.6.1", "relaxed_again_from": "r²SCAN", "uncertainty_of_the_calculation": {"formation energy": 0.22}, "values": {"formation energy": -0.391}, "minus_measured": {"formation energy": 0.039}}], "meta-GGAs": [{"method": "LAK", "program": "VASP 6.6.1", "values": {"formation energy": -0.404}, "minus_measured": {"formation energy": 0.026}, "volume_above_measured_percent": -4.4}, {"method": "MS2", "program": "VASP 6.6.1", "values": {"formation energy": -0.397}, "minus_measured": {"formation energy": 0.033}, "volume_above_measured_percent": -6.3}, {"method": "r²SCAN", "program": "our DFT code", "values": {"formation energy": -0.446, "cohesive energy": 2.83}, "minus_measured": {"formation energy": -0.016, "cohesive energy": -0.06}, "volume_above_measured_percent": -4.2, "vCPU_hours": 0.014, "longest_run": "Our DFT code, r²SCAN single point (4 atoms, 294 k-points, spin-polarised): 5 s on 4 vCPUs (Intel Xeon Platinum 8488C)"}, {"method": "r²SCAN", "program": "VASP 6.6.1", "values": {"formation energy": -0.442, "cohesive energy": 2.82}, "minus_measured": {"formation energy": -0.012, "cohesive energy": -0.07}, "volume_above_measured_percent": -3.9}, {"method": "r²SCAN", "program": "ABINIT 10.8.3", "notes": ["With this program's PAW files, the formation energies of some oxides, nitrides and fluorides lay 0.04 to 0.07 eV per atom from another program's in tests."], "values": {"formation energy": -0.447}, "minus_measured": {"formation energy": -0.017}, "volume_above_measured_percent": -3.0}, {"method": "r²SCAN+D3", "program": "our DFT code", "values": {"formation energy": -0.502}, "minus_measured": {"formation energy": -0.072}, "volume_above_measured_percent": -7.1, "vCPU_hours": 0.013, "longest_run": "Our DFT code, r²SCAN+D3 relaxation (4 atoms, 294 k-points, 5 steps): 3 s on 4 vCPUs (AMD EPYC)"}, {"method": "r²SCAN+D4", "program": "our DFT code", "values": {"formation energy": -0.467}, "minus_measured": {"formation energy": -0.037}, "volume_above_measured_percent": -5.0, "vCPU_hours": 0.013, "longest_run": "Our DFT code, r²SCAN+D4 single point (4 atoms, 294 k-points, spin-polarised): 3 s on 4 vCPUs (AMD EPYC)"}, {"method": "r²SCAN+rVV10", "program": "our DFT code", "values": {"formation energy": -0.46, "cohesive energy": 2.88}, "minus_measured": {"formation energy": -0.03, "cohesive energy": -0.01}, "volume_above_measured_percent": -4.7, "vCPU_hours": 0.027, "longest_run": "Our DFT code, r²SCAN+rVV10 single point (4 atoms, 294 k-points, spin-polarised): 9 s on 4 vCPUs (AMD EPYC)"}, {"method": "SCAN", "program": "VASP 6.6.1", "values": {"formation energy": -0.469}, "minus_measured": {"formation energy": -0.039}, "volume_above_measured_percent": -4.9}], "hybrid functionals": [{"method": "B3LYP", "program": "our DFT code", "values": {"formation energy": -0.548}, "minus_measured": {"formation energy": -0.118}, "volume_above_measured_percent": -4.9, "vCPU_hours": 0.074, "longest_run": "Our DFT code, B3LYP relaxation (4 atoms, 5×5×5 k-mesh, 4 steps): 8 s on 16 vCPUs (Intel Xeon)"}, {"method": "HSE06", "program": "our DFT code", "values": {"formation energy": -0.376}, "minus_measured": {"formation energy": 0.054}, "volume_above_measured_percent": -5.4, "vCPU_hours": 0.14, "longest_run": "Our DFT code, HSE06 relaxation (4 atoms, 5×5×5 k-mesh, 4 steps): 16 s on 16 vCPUs (AMD EPYC)"}, {"method": "HSE06", "program": "VASP 6.6.1", "values": {"formation energy": -0.378}, "minus_measured": {"formation energy": 0.052}, "volume_above_measured_percent": -5.2}, {"method": "HSE06+D3", "program": "our DFT code", "values": {"formation energy": -0.507}, "minus_measured": {"formation energy": -0.077}, "volume_above_measured_percent": -12.2, "vCPU_hours": 0.17, "longest_run": "Our DFT code, HSE06+D3 relaxation (4 atoms, 5×5×5 k-mesh, 5 steps): 22 s on 16 vCPUs (AMD EPYC)"}, {"method": "HSEsol", "program": "our DFT code", "values": {"formation energy": -0.408}, "minus_measured": {"formation energy": 0.022}, "volume_above_measured_percent": -6.8, "vCPU_hours": 0.13, "longest_run": "Our DFT code, HSEsol relaxation (4 atoms, 5×5×5 k-mesh, 4 steps): 17 s on 16 vCPUs (AMD EPYC)"}, {"method": "PBE0", "program": "our DFT code", "values": {"formation energy": -0.383}, "minus_measured": {"formation energy": 0.047}, "volume_above_measured_percent": -5.4, "vCPU_hours": 0.16, "longest_run": "Our DFT code, PBE0 relaxation (4 atoms, 5×5×5 k-mesh, 4 steps): 21 s on 16 vCPUs (AMD EPYC)"}, {"method": "r²SCAN0", "program": "our DFT code", "values": {"formation energy": -0.44}, "minus_measured": {"formation energy": -0.01}, "volume_above_measured_percent": -6.0, "vCPU_hours": 0.17, "longest_run": "Our DFT code, r²SCAN0 relaxation (4 atoms, 5×5×5 k-mesh, 4 steps): 21 s on 16 vCPUs (AMD EPYC)"}, {"method": "r²SCANh", "program": "our DFT code", "values": {"formation energy": -0.443}, "minus_measured": {"formation energy": -0.013}, "volume_above_measured_percent": -5.0, "vCPU_hours": 0.15, "longest_run": "Our DFT code, r²SCANh relaxation (4 atoms, 5×5×5 k-mesh, 4 steps): 21 s on 16 vCPUs (AMD EPYC)"}], "the RPA": [{"method": "RPA", "program": "VASP 6.6.1", "structure_from": "r²SCAN", "uncertainty_of_the_calculation": {"formation energy": 0.03, "cohesive energy": 0.05}, "notes": ["The RPA's orbitals, r²SCAN's and not PBEsol's, were chosen here partly because they matched measured energies and volumes slightly better, in tests that may have included this crystal."], "values": {"formation energy": -0.45, "cohesive energy": 2.71}, "minus_measured": {"formation energy": -0.02, "cohesive energy": -0.18}}], "quantum Monte Carlo and coupled clusters": [{"method": "AFQMC", "program": "Our DFT code; VASP 6.6.1", "structure_from": "r²SCAN", "uncertainty_of_the_calculation": {"cohesive energy": 0.06}, "notes": ["Our DFT code calculated the energy by auxiliary-field quantum Monte Carlo (AFQMC) for the structure that r²SCAN relaxed, in a supercell of 24 atoms at one k-point, with a basis made from PBEsol's orbitals. VASP carried it to the infinite crystal by the random-phase approximation (RPA) on Hartree–Fock orbitals."], "values": {"cohesive energy": 2.88}, "minus_measured": {"cohesive energy": -0.01}}, {"method": "diffusion Monte Carlo", "program": "QMCPACK 4.4.0; Quantum ESPRESSO 7.5", "structure_from": "r²SCAN", "uncertainty_of_the_calculation": {"cohesive energy": 0.07}, "values": {"cohesive energy": 2.86}, "minus_measured": {"cohesive energy": -0.03}}]}, "without_a_value": [{"methods": ["revTPSS in VASP"], "why": "Our set-up doesn't run it."}, {"methods": ["r²SCAN-L in VASP"], "why": "Our set-up doesn't run it."}, {"methods": ["OFR2 in VASP"], "why": "Our set-up doesn't run it."}]}